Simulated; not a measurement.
{"formula": "K", "space_group": "Im-3m", "property": "cell", "units": {"volume": "Å³ per atom", "a": "Å"}, "notes": ["The measured volume is a single paper's, mostly at room temperature, and other papers' can differ from it by 1 or 2%.", "A calculated cell leaves out zero-point and thermal expansion, unless its method names them.", "The starting structure is a measured one from the Crystallography Open Database, with 1 atom in the primitive cell.", "A method without structure_from relaxed the crystal itself. Its time sums all of its runs on this crystal, with any search of magnetic orders. A method with structure_from starts from that ground state, whose runs its time leaves out, and so does one with relaxed_again_from, which then relaxes the crystal by its own method. Runs on elements and free atoms, which many crystals share, are mostly left out too. Machines differ, so like runs' times can differ severalfold. K-points are counted before symmetry."], "measured": [{"quantity": "volume", "value": 72.23, "conditions": "at 78 K", "source": "Barrett, Acta Crystallographica, 1956; COD 9011007"}, {"quantity": "a", "value": 5.247, "conditions": "at 78 K", "source": "Barrett, Acta Crystallographica, 1956; COD 9011007"}], "calculated": {"the local density approximation": [{"method": "LDA", "program": "our DFT code", "values": {"volume": 64.07, "a": 5.042}, "minus_measured": {"volume": -8.16, "a": -0.205}, "volume_above_measured_percent": -11.3, "vCPU_hours": 0.013, "longest_run": "Our DFT code, LDA single point (1 atom, 5×5×5 k-mesh, spin-polarised): 3 s on 4 vCPUs (AMD EPYC)"}], "GGAs": [{"method": "AM05", "program": "VASP 6.6.1", "values": {"volume": 74.14, "a": 5.293}, "minus_measured": {"volume": 1.91, "a": 0.046}, "volume_above_measured_percent": 2.6}, {"method": "BLYP", "program": "our DFT code", "values": {"volume": 75.61, "a": 5.328}, "minus_measured": {"volume": 3.38, "a": 0.081}, "volume_above_measured_percent": 4.7, "vCPU_hours": 0.016, "longest_run": "Our DFT code, BLYP relaxation (1 atom, 11×11×11 k-mesh, 4 steps): 4 s on 4 vCPUs (AMD EPYC)"}, {"method": "PBE", "program": "our DFT code", "values": {"volume": 73.68, "a": 5.282}, "minus_measured": {"volume": 1.45, "a": 0.035}, "volume_above_measured_percent": 2.0, "vCPU_hours": 0.02, "longest_run": "Our DFT code, PBE relaxation (1 atom, 11×11×11 k-mesh, spin-polarised, 4 steps): 6 s on 4 vCPUs (AMD EPYC)"}, {"method": "PBEsol", "program": "our DFT code", "values": {"volume": 70.84, "a": 5.213}, "minus_measured": {"volume": -1.39, "a": -0.034}, "volume_above_measured_percent": -1.9, "vCPU_hours": 0.018, "longest_run": "Our DFT code, PBEsol relaxation (1 atom, 11×11×11 k-mesh, spin-polarised, 5 steps): 4 s on 4 vCPUs (AMD EPYC)"}, {"method": "revPBE", "program": "our DFT code", "values": {"volume": 79.57, "a": 5.419}, "minus_measured": {"volume": 7.34, "a": 0.172}, "volume_above_measured_percent": 10.2, "vCPU_hours": 0.02, "longest_run": "Our DFT code, revPBE relaxation (1 atom, 11×11×11 k-mesh, spin-polarised, 6 steps): 5 s on 4 vCPUs (AMD EPYC)"}, {"method": "RPBE", "program": "our DFT code", "values": {"volume": 80.34, "a": 5.437}, "minus_measured": {"volume": 8.11, "a": 0.19}, "volume_above_measured_percent": 11.2, "vCPU_hours": 0.029, "longest_run": "Our DFT code, RPBE relaxation (1 atom, 11×11×11 k-mesh, spin-polarised, 6 steps): 8 s on 4 vCPUs (AMD EPYC)"}, {"method": "PBEsol, at 300 K with vibrations, on the crystal relaxed again in that", "program": "Our DFT code; the learned potential PET-OMAD; the learned potential PET-MAD; the learned potential PET-OMat", "relaxed_again_from": "r²SCAN", "calculation": "quasi-harmonic phonons", "notes": ["Learned potentials only chose its wavevectors and screened its stability."], "values": {"volume": 75.25}, "details": {"volume": "and 70.86 without them"}, "minus_measured": {"volume": 3.02}, "vCPU_hours": 0.94, "longest_run": "Our DFT code, PBEsol single point (12 atoms, 40 k-points): 46 s on 4 vCPUs (AMD EPYC)"}], "GGAs with dispersion forces": [{"method": "BEEF-vdW", "program": "VASP 6.6.1", "values": {"volume": 75.0, "a": 5.313}, "minus_measured": {"volume": 2.77, "a": 0.066}, "volume_above_measured_percent": 3.8}, {"method": "optB86b-vdW", "program": "VASP 6.6.1", "values": {"volume": 70.14, "a": 5.196}, "minus_measured": {"volume": -2.09, "a": -0.051}, "volume_above_measured_percent": -2.9}, {"method": "optB88-vdW", "program": "VASP 6.6.1", "values": {"volume": 68.76, "a": 5.162}, "minus_measured": {"volume": -3.47, "a": -0.085}, "volume_above_measured_percent": -4.8}, {"method": "PBE+D3", "program": "our DFT code", "values": {"volume": 68.76, "a": 5.162}, "minus_measured": {"volume": -3.47, "a": -0.085}, "volume_above_measured_percent": -4.8, "vCPU_hours": 0.026, "longest_run": "Our DFT code, PBE+D3 relaxation (1 atom, 11×11×11 k-mesh, spin-polarised, 5 steps): 8 s on 4 vCPUs (AMD EPYC)"}, {"method": "rev-vdW-DF2", "program": "VASP 6.6.1", "values": {"volume": 70.29, "a": 5.2}, "minus_measured": {"volume": -1.94, "a": -0.047}, "volume_above_measured_percent": -2.7}, {"method": "revPBE+D3", "program": "our DFT code", "values": {"volume": 70.83, "a": 5.213}, "minus_measured": {"volume": -1.4, "a": -0.034}, "volume_above_measured_percent": -1.9, "vCPU_hours": 0.022, "longest_run": "Our DFT code, revPBE+D3 relaxation (1 atom, 11×11×11 k-mesh, spin-polarised, 5 steps): 5 s on 4 vCPUs (AMD EPYC)"}, {"method": "rVV10", "program": "VASP 6.6.1", "values": {"volume": 67.69, "a": 5.135}, "minus_measured": {"volume": -4.54, "a": -0.112}, "volume_above_measured_percent": -6.3}, {"method": "vdW-DF-cx", "program": "VASP 6.6.1", "values": {"volume": 74.24, "a": 5.295}, "minus_measured": {"volume": 2.01, "a": 0.048}, "volume_above_measured_percent": 2.8}, {"method": "vdW-DF2", "program": "VASP 6.6.1", "values": {"volume": 69.22, "a": 5.173}, "minus_measured": {"volume": -3.01, "a": -0.074}, "volume_above_measured_percent": -4.2}, {"method": "vdW-DF3-opt2", "program": "VASP 6.6.1", "values": {"volume": 69.09, "a": 5.17}, "minus_measured": {"volume": -3.14, "a": -0.077}, "volume_above_measured_percent": -4.3}], "meta-GGAs": [{"method": "LAK", "program": "VASP 6.6.1", "values": {"volume": 73.45, "a": 5.276}, "minus_measured": {"volume": 1.22, "a": 0.029}, "volume_above_measured_percent": 1.7}, {"method": "MS2", "program": "VASP 6.6.1", "values": {"volume": 74.11, "a": 5.292}, "minus_measured": {"volume": 1.88, "a": 0.045}, "volume_above_measured_percent": 2.6}, {"method": "revTPSS", "program": "VASP 6.6.1", "values": {"volume": 75.27, "a": 5.32}, "minus_measured": {"volume": 3.04, "a": 0.073}, "volume_above_measured_percent": 4.2}, {"method": "r²SCAN", "program": "our DFT code", "values": {"volume": 76.39, "a": 5.346}, "minus_measured": {"volume": 4.16, "a": 0.099}, "volume_above_measured_percent": 5.8, "vCPU_hours": 0.023, "longest_run": "Our DFT code, r²SCAN relaxation (1 atom, 11×11×11 k-mesh, spin-polarised, 5 steps): 5 s on 4 vCPUs (AMD EPYC)"}, {"method": "r²SCAN", "program": "VASP 6.6.1", "values": {"volume": 76.4, "a": 5.346}, "minus_measured": {"volume": 4.17, "a": 0.099}, "volume_above_measured_percent": 5.8}, {"method": "r²SCAN+D3", "program": "our DFT code", "values": {"volume": 74.11, "a": 5.292}, "minus_measured": {"volume": 1.88, "a": 0.045}, "volume_above_measured_percent": 2.6, "vCPU_hours": 0.028, "longest_run": "Our DFT code, r²SCAN+D3 relaxation (1 atom, 11×11×11 k-mesh, spin-polarised, 4 steps): 9 s on 4 vCPUs (AMD EPYC)"}, {"method": "r²SCAN+D4", "program": "our DFT code", "values": {"volume": 75.55, "a": 5.326}, "minus_measured": {"volume": 3.32, "a": 0.079}, "volume_above_measured_percent": 4.6, "vCPU_hours": 0.029, "longest_run": "Our DFT code, r²SCAN+D4 relaxation (1 atom, 11×11×11 k-mesh, spin-polarised, 4 steps): 9 s on 4 vCPUs (AMD EPYC)"}, {"method": "r²SCAN+rVV10", "program": "our DFT code", "values": {"volume": 74.67, "a": 5.306}, "minus_measured": {"volume": 2.44, "a": 0.059}, "volume_above_measured_percent": 3.4, "vCPU_hours": 0.02, "longest_run": "Our DFT code, r²SCAN+rVV10 relaxation (1 atom, 11×11×11 k-mesh, spin-polarised, 2 steps): 4 s on 4 vCPUs (AMD EPYC)"}, {"method": "r²SCAN, at 300 K with vibrations", "program": "Our DFT code; the learned potential PET-OMAD; the learned potential PET-MAD; the learned potential PET-OMat", "structure_from": "r²SCAN", "calculation": "quasi-harmonic phonons", "notes": ["Learned potentials only chose its wavevectors and screened its stability."], "values": {"volume": 80.42}, "details": {"volume": "and 76.39 without them"}, "minus_measured": {"volume": 8.19}, "vCPU_hours": 1.8, "longest_run": "Our DFT code, r²SCAN single point (12 atoms, 45 k-points): 39 s on 16 vCPUs (Intel Xeon)"}], "hybrid functionals": [{"method": "B3LYP", "program": "our DFT code", "values": {"volume": 75.34, "a": 5.321}, "minus_measured": {"volume": 3.11, "a": 0.074}, "volume_above_measured_percent": 4.3, "vCPU_hours": 0.16, "longest_run": "Our DFT code, B3LYP relaxation (1 atom, 9×9×9 k-mesh, 4 steps): 30 s on 16 vCPUs (AMD EPYC)"}, {"method": "HSE06", "program": "our DFT code", "values": {"volume": 75.47, "a": 5.324}, "minus_measured": {"volume": 3.24, "a": 0.077}, "volume_above_measured_percent": 4.5, "vCPU_hours": 0.3, "longest_run": "Our DFT code, HSE06 relaxation (1 atom, 9×9×9 k-mesh, 4 steps): 63 s on 16 vCPUs (AMD EPYC)"}, {"method": "HSE06+D3", "program": "our DFT code", "values": {"volume": 68.39, "a": 5.152}, "minus_measured": {"volume": -3.84, "a": -0.095}, "volume_above_measured_percent": -5.3, "vCPU_hours": 0.23, "longest_run": "Our DFT code, HSE06+D3 relaxation (1 atom, 9×9×9 k-mesh, 5 steps): 46 s on 16 vCPUs (AMD EPYC)"}, {"method": "HSEsol", "program": "our DFT code", "values": {"volume": 73.27, "a": 5.272}, "minus_measured": {"volume": 1.04, "a": 0.025}, "volume_above_measured_percent": 1.4, "vCPU_hours": 0.21, "longest_run": "Our DFT code, HSEsol relaxation (1 atom, 9×9×9 k-mesh, 5 steps): 42 s on 16 vCPUs (AMD EPYC)"}, {"method": "PBE0", "program": "our DFT code", "values": {"volume": 75.66, "a": 5.329}, "minus_measured": {"volume": 3.43, "a": 0.082}, "volume_above_measured_percent": 4.8, "vCPU_hours": 0.31, "longest_run": "Our DFT code, PBE0 relaxation (1 atom, 9×9×9 k-mesh, 4 steps): 63 s on 16 vCPUs (Intel Xeon)"}, {"method": "r²SCAN0", "program": "our DFT code", "values": {"volume": 76.95, "a": 5.359}, "minus_measured": {"volume": 4.72, "a": 0.112}, "volume_above_measured_percent": 6.5, "vCPU_hours": 0.17, "longest_run": "Our DFT code, r²SCAN0 relaxation (1 atom, 9×9×9 k-mesh, 4 steps): 33 s on 16 vCPUs (AMD EPYC)"}, {"method": "r²SCANh", "program": "our DFT code", "values": {"volume": 76.6, "a": 5.351}, "minus_measured": {"volume": 4.37, "a": 0.104}, "volume_above_measured_percent": 6.0, "vCPU_hours": 0.14, "longest_run": "Our DFT code, r²SCANh relaxation (1 atom, 9×9×9 k-mesh, 4 steps): 25 s on 16 vCPUs (AMD EPYC)"}]}, "without_a_value": [{"methods": ["SCAN in VASP"], "why": "It gave no result. The electrons did not reach self-consistency."}, {"methods": ["OFR2 in VASP"], "why": "Our set-up doesn't run it."}, {"methods": ["AFQMC on the volume, on r²SCAN in our DFT code"], "why": "Our set-up doesn't run it: As it's set up here, AFQMC walks closed shells at one k-point, so it takes only an insulator without moments, and this crystal isn't one."}]}